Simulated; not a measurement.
{"formula": "C", "space_group": "Fd-3m", "property": "formation and cohesive energy", "units": {"cohesive energy": "eV per atom"}, "notes": ["A measured cohesive energy includes spin–orbit coupling, which usually lowers it, and which matters only with heavier elements. Zero-point motion, which a calculated one leaves out, lowers it too, unless that has been taken out.", "The measured volume is a single paper's, mostly at room temperature, and other papers' can differ from it by 1 or 2%.", "The starting structure is a measured one from the Crystallography Open Database, with 2 atoms in the primitive cell.", "A method without structure_from relaxed the crystal itself. Its time sums all of its runs on this crystal, with any search of magnetic orders. A method with structure_from starts from that ground state, whose runs its time leaves out, and so does one with relaxed_again_from, which then relaxes the crystal by its own method. Runs on elements and free atoms, which many crystals share, are mostly left out too. Machines differ, so like runs' times can differ severalfold. K-points are counted before symmetry."], "measured": [{"quantity": "cohesive energy", "value": 7.55, "conditions": "with the zero-point energy taken out", "source": "quoted by Jana and Śmiga, arXiv:2611.38481, 2026"}], "calculated": {"meta-GGAs": [{"method": "r²SCAN", "program": "our DFT code", "values": {"cohesive energy": 7.5}, "minus_measured": {"cohesive energy": -0.05}, "volume_above_measured_percent": -0.6, "vCPU_hours": 0.0078, "longest_run": "Our DFT code, r²SCAN single point with band energies (2 atoms, 9×9×9 k-mesh, bands at 8 k-points): 3 s on 4 vCPUs (Intel Xeon)"}, {"method": "r²SCAN", "program": "VASP 6.6.1", "values": {"cohesive energy": 7.5}, "minus_measured": {"cohesive energy": -0.05}, "volume_above_measured_percent": -0.7}, {"method": "r²SCAN+rVV10", "program": "our DFT code", "values": {"cohesive energy": 7.64}, "minus_measured": {"cohesive energy": 0.09}, "volume_above_measured_percent": -0.8, "vCPU_hours": 0.014, "longest_run": "Our DFT code, r²SCAN+rVV10 single point with band energies (2 atoms, 9×9×9 k-mesh, bands at 146 k-points): 5 s on 4 vCPUs (Intel Xeon)"}]}}